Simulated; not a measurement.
{"formula": "LaSi", "space_group": "Pnma", "property": "cell", "units": {"volume": "Å³ per atom", "a": "Å", "b": "Å", "c": "Å"}, "notes": ["The measured volume is a single paper's, mostly at room temperature, and other papers' can differ from it by 1 or 2%.", "A calculated cell leaves out zero-point and thermal expansion, unless its method names them.", "The starting structure is a measured one from the Crystallography Open Database, with 8 atoms in the primitive cell.", "Each ground state has the lowest of a few collinear magnetic orders, which needn't be the real crystal's.", "A method without structure_from relaxed the crystal itself. Its time sums all of its runs on this crystal, with any search of magnetic orders. A method with structure_from starts from that ground state, whose runs its time leaves out, and so does one with relaxed_again_from, which then relaxes the crystal by its own method. Runs on elements and free atoms, which many crystals share, are mostly left out too. Machines differ, so like runs' times can differ severalfold. K-points are counted before symmetry."], "measured": [{"quantity": "volume", "value": 25.16, "conditions": "at an unlisted temperature", "source": "Raman and Steinfink, Acta Crystallographica 22, 688, 1967; COD 2310388"}, {"quantity": "a", "value": 8.38, "conditions": "at an unlisted temperature", "source": "Raman and Steinfink, Acta Crystallographica 22, 688, 1967; COD 2310388"}, {"quantity": "b", "value": 3.99, "conditions": "at an unlisted temperature", "source": "Raman and Steinfink, Acta Crystallographica 22, 688, 1967; COD 2310388"}, {"quantity": "c", "value": 6.02, "conditions": "at an unlisted temperature", "source": "Raman and Steinfink, Acta Crystallographica 22, 688, 1967; COD 2310388"}], "calculated": {"learned potentials": [{"method": "MACE-MPA-0 (a learned potential that was trained on PBE), at its own relaxed structure and not DFT's", "program": "UPET 0.3.1; MACE 0.3.16; ASE 3.30", "calculation": "a look by learned potentials", "values": {"volume": 25.18}, "minus_measured": {"volume": 0.02}, "vCPU_hours": 0.71, "longest_run": "The learned potentials MACE-MPA-0, PET-MAD, PET-OMat and PET-OMATPES, relaxation in each (36 atoms): 87 s on 4 vCPUs (AMD EPYC)", "time_is_shared_with": ["PET-OMATPES", "PET-OMat"]}, {"method": "PET-OMat (a learned potential that was trained on PBE), at its own relaxed structure and not DFT's", "program": "UPET 0.3.1; MACE 0.3.16; ASE 3.30", "calculation": "a look by learned potentials", "values": {"volume": 25.65}, "minus_measured": {"volume": 0.49}, "vCPU_hours": 0.71, "longest_run": "The learned potentials MACE-MPA-0, PET-MAD, PET-OMat and PET-OMATPES, relaxation in each (36 atoms): 87 s on 4 vCPUs (AMD EPYC)", "time_is_shared_with": ["PET-OMATPES", "MACE-MPA-0"]}, {"method": "PET-OMATPES (a learned potential that was trained on r²SCAN), at its own relaxed structure and not DFT's", "program": "UPET 0.3.1; MACE 0.3.16; ASE 3.30", "calculation": "a look by learned potentials", "values": {"volume": 25.88}, "minus_measured": {"volume": 0.72}, "vCPU_hours": 0.71, "longest_run": "The learned potentials MACE-MPA-0, PET-MAD, PET-OMat and PET-OMATPES, relaxation in each (36 atoms): 87 s on 4 vCPUs (AMD EPYC)", "time_is_shared_with": ["PET-OMat", "MACE-MPA-0"]}], "the local density approximation": [{"method": "LDA", "program": "our DFT code", "values": {"volume": 24.22, "a": 8.308, "b": 3.929, "c": 5.936}, "minus_measured": {"volume": -0.94, "a": -0.072, "b": -0.061, "c": -0.084}, "volume_above_measured_percent": -3.7, "magnetic_order": "none", "vCPU_hours": 0.32, "longest_run": "Our DFT code, LDA single point (8 atoms, 168 k-points, spin-polarised, light settings): 23 s on 4 vCPUs (Intel Xeon)"}], "GGAs": [{"method": "AM05", "program": "VASP 6.6.1", "values": {"volume": 24.74, "a": 8.351, "b": 3.961, "c": 5.984}, "minus_measured": {"volume": -0.42, "a": -0.029, "b": -0.029, "c": -0.036}, "volume_above_measured_percent": -1.7, "magnetic_order": "none"}, {"method": "BLYP", "program": "our DFT code", "values": {"volume": 27.12, "a": 8.618, "b": 4.086, "c": 6.16}, "minus_measured": {"volume": 1.96, "a": 0.238, "b": 0.096, "c": 0.14}, "volume_above_measured_percent": 7.8, "magnetic_order": "none", "vCPU_hours": 0.27, "longest_run": "Our DFT code, BLYP single point (8 atoms, 144 k-points, spin-polarised, light settings): 25 s on 4 vCPUs (Intel Xeon)"}, {"method": "PBE", "program": "VASP 6.6.1", "values": {"volume": 25.67, "a": 8.466, "b": 4.01, "c": 6.048}, "minus_measured": {"volume": 0.51, "a": 0.086, "b": 0.02, "c": 0.028}, "volume_above_measured_percent": 2.0, "magnetic_order": "none"}, {"method": "PBE", "program": "our DFT code", "values": {"volume": 25.68, "a": 8.46, "b": 4.008, "c": 6.059}, "minus_measured": {"volume": 0.52, "a": 0.08, "b": 0.018, "c": 0.039}, "volume_above_measured_percent": 2.1, "magnetic_order": "none", "vCPU_hours": 0.29, "longest_run": "Our DFT code, PBE single point (8 atoms, 420 k-points): 28 s on 4 vCPUs (Intel Xeon)"}, {"method": "PBEsol", "program": "our DFT code", "values": {"volume": 24.75, "a": 8.357, "b": 3.959, "c": 5.985}, "minus_measured": {"volume": -0.41, "a": -0.023, "b": -0.031, "c": -0.035}, "volume_above_measured_percent": -1.6, "magnetic_order": "none", "vCPU_hours": 0.32, "longest_run": "Our DFT code, PBEsol relaxation (8 atoms, 200 k-points, 6 steps): 27 s on 4 vCPUs (Intel Xeon)"}, {"method": "PBEsol", "program": "VASP 6.6.1", "values": {"volume": 24.76, "a": 8.358, "b": 3.963, "c": 5.982}, "minus_measured": {"volume": -0.4, "a": -0.022, "b": -0.027, "c": -0.038}, "volume_above_measured_percent": -1.6, "magnetic_order": "none"}, {"method": "revPBE", "program": "our DFT code", "values": {"volume": 26.1, "a": 8.5, "b": 4.032, "c": 6.093}, "minus_measured": {"volume": 0.94, "a": 0.12, "b": 0.042, "c": 0.073}, "volume_above_measured_percent": 3.7, "magnetic_order": "none", "vCPU_hours": 0.27, "longest_run": "Our DFT code, revPBE relaxation (8 atoms, 200 k-points, 5 steps): 25 s on 4 vCPUs (Intel Xeon)"}, {"method": "RPBE", "program": "our DFT code", "values": {"volume": 26.26, "a": 8.515, "b": 4.041, "c": 6.106}, "minus_measured": {"volume": 1.1, "a": 0.135, "b": 0.051, "c": 0.086}, "volume_above_measured_percent": 4.4, "magnetic_order": "none", "vCPU_hours": 0.27, "longest_run": "Our DFT code, RPBE single point (8 atoms, 144 k-points, spin-polarised, light settings): 30 s on 4 vCPUs (Intel Xeon)"}], "GGAs with dispersion forces": [{"method": "BEEF-vdW", "program": "VASP 6.6.1", "values": {"volume": 25.64, "a": 8.478, "b": 4.002, "c": 6.045}, "minus_measured": {"volume": 0.48, "a": 0.098, "b": 0.012, "c": 0.025}, "volume_above_measured_percent": 1.9, "magnetic_order": "none"}, {"method": "optB86b-vdW", "program": "VASP 6.6.1", "values": {"volume": 25.25, "a": 8.429, "b": 3.988, "c": 6.009}, "minus_measured": {"volume": 0.09, "a": 0.049, "b": -0.002, "c": -0.011}, "volume_above_measured_percent": 0.4, "magnetic_order": "none"}, {"method": "optB88-vdW", "program": "VASP 6.6.1", "values": {"volume": 25.69, "a": 8.48, "b": 4.011, "c": 6.043}, "minus_measured": {"volume": 0.53, "a": 0.1, "b": 0.021, "c": 0.023}, "volume_above_measured_percent": 2.1, "magnetic_order": "none"}, {"method": "PBE+D3", "program": "our DFT code", "values": {"volume": 24.71, "a": 8.371, "b": 3.948, "c": 5.982}, "minus_measured": {"volume": -0.45, "a": -0.009, "b": -0.042, "c": -0.038}, "volume_above_measured_percent": -1.8, "magnetic_order": "none", "vCPU_hours": 0.26, "longest_run": "Our DFT code, PBE+D3 single point (8 atoms, 432 k-points): 23 s on 4 vCPUs (Intel Xeon)"}, {"method": "rev-vdW-DF2", "program": "VASP 6.6.1", "values": {"volume": 25.3, "a": 8.434, "b": 3.99, "c": 6.014}, "minus_measured": {"volume": 0.14, "a": 0.054, "b": 0.0, "c": -0.006}, "volume_above_measured_percent": 0.5, "magnetic_order": "none"}, {"method": "revPBE+D3", "program": "our DFT code", "values": {"volume": 24.35, "a": 8.345, "b": 3.919, "c": 5.956}, "minus_measured": {"volume": -0.81, "a": -0.035, "b": -0.071, "c": -0.064}, "volume_above_measured_percent": -3.2, "magnetic_order": "none", "vCPU_hours": 0.29, "longest_run": "Our DFT code, revPBE+D3 single point (8 atoms, 168 k-points, spin-polarised, light settings): 22 s on 4 vCPUs (Intel Xeon)"}, {"method": "rVV10", "program": "VASP 6.6.1", "values": {"volume": 26.13, "a": 8.527, "b": 4.029, "c": 6.084}, "minus_measured": {"volume": 0.97, "a": 0.147, "b": 0.039, "c": 0.064}, "volume_above_measured_percent": 3.8, "magnetic_order": "none"}, {"method": "vdW-DF-cx", "program": "VASP 6.6.1", "values": {"volume": 24.95, "a": 8.387, "b": 3.971, "c": 5.994}, "minus_measured": {"volume": -0.21, "a": 0.007, "b": -0.019, "c": -0.026}, "volume_above_measured_percent": -0.8, "magnetic_order": "none"}, {"method": "vdW-DF2", "program": "VASP 6.6.1", "values": {"volume": 27.6, "a": 8.654, "b": 4.11, "c": 6.208}, "minus_measured": {"volume": 2.44, "a": 0.274, "b": 0.12, "c": 0.188}, "volume_above_measured_percent": 9.7, "magnetic_order": "none"}, {"method": "vdW-DF3-opt2", "program": "VASP 6.6.1", "values": {"volume": 25.19, "a": 8.422, "b": 3.985, "c": 6.005}, "minus_measured": {"volume": 0.03, "a": 0.042, "b": -0.005, "c": -0.015}, "volume_above_measured_percent": 0.1, "magnetic_order": "none"}], "meta-GGAs": [{"method": "LAK", "program": "VASP 6.6.1", "values": {"volume": 26.56, "a": 8.532, "b": 4.051, "c": 6.148}, "minus_measured": {"volume": 1.4, "a": 0.152, "b": 0.061, "c": 0.128}, "volume_above_measured_percent": 5.6, "magnetic_order": "antiferromagnetic"}, {"method": "MS2", "program": "VASP 6.6.1", "values": {"volume": 25.22, "a": 8.437, "b": 3.974, "c": 6.018}, "minus_measured": {"volume": 0.06, "a": 0.057, "b": -0.016, "c": -0.002}, "volume_above_measured_percent": 0.2, "magnetic_order": "none"}, {"method": "revTPSS", "program": "VASP 6.6.1", "values": {"volume": 25.18, "a": 8.395, "b": 3.986, "c": 6.019}, "minus_measured": {"volume": 0.02, "a": 0.015, "b": -0.004, "c": -0.001}, "volume_above_measured_percent": 0.1, "magnetic_order": "none"}, {"method": "r²SCAN", "program": "VASP 6.6.1", "values": {"volume": 25.87, "a": 8.463, "b": 4.025, "c": 6.078}, "minus_measured": {"volume": 0.71, "a": 0.083, "b": 0.035, "c": 0.058}, "volume_above_measured_percent": 2.8, "magnetic_order": "ferromagnetic, undecided"}, {"method": "r²SCAN+D3", "program": "our DFT code", "values": {"volume": 25.46, "a": 8.422, "b": 4.001, "c": 6.045}, "minus_measured": {"volume": 0.3, "a": 0.042, "b": 0.011, "c": 0.025}, "volume_above_measured_percent": 1.2, "magnetic_order": "ferromagnetic, undecided", "vCPU_hours": 2.2, "longest_run": "Our DFT code, r²SCAN+D3 single point (16 atoms, 96 k-points, spin-polarised, light settings): 1.8 min on 16 vCPUs (Intel Xeon)"}, {"method": "r²SCAN+D4", "program": "our DFT code", "values": {"volume": 25.65, "a": 8.44, "b": 4.013, "c": 6.06}, "minus_measured": {"volume": 0.49, "a": 0.06, "b": 0.023, "c": 0.04}, "volume_above_measured_percent": 2.0, "magnetic_order": "ferromagnetic, undecided", "vCPU_hours": 2.0, "longest_run": "Our DFT code, r²SCAN+D4 single point (32 atoms, 48 k-points, spin-polarised, light settings): 90 s on 16 vCPUs (Intel Xeon)"}, {"method": "SCAN", "program": "VASP 6.6.1", "values": {"volume": 25.65, "a": 8.463, "b": 3.999, "c": 6.063}, "minus_measured": {"volume": 0.49, "a": 0.083, "b": 0.009, "c": 0.043}, "volume_above_measured_percent": 1.9, "magnetic_order": "ferromagnetic, undecided"}], "hybrid functionals": [{"method": "B3LYP", "program": "our DFT code", "values": {"volume": 26.72, "a": 8.596, "b": 4.056, "c": 6.131}, "minus_measured": {"volume": 1.56, "a": 0.216, "b": 0.066, "c": 0.111}, "volume_above_measured_percent": 6.2, "magnetic_order": "none", "vCPU_hours": 4.4, "longest_run": "Our DFT code, r²SCAN single point (16 atoms, 96 k-points, spin-polarised, light settings): 10 min on 4 vCPUs (Intel Xeon Platinum 8488C)"}, {"method": "HSE06", "program": "our DFT code", "values": {"volume": 25.63, "a": 8.46, "b": 4.001, "c": 6.058}, "minus_measured": {"volume": 0.47, "a": 0.08, "b": 0.011, "c": 0.038}, "volume_above_measured_percent": 1.9, "magnetic_order": "none", "vCPU_hours": 4.1, "longest_run": "Our DFT code, r²SCAN single point (16 atoms, 96 k-points, spin-polarised, light settings): 10 min on 4 vCPUs (Intel Xeon Platinum 8488C)"}, {"method": "HSE06", "program": "VASP 6.6.1", "values": {"volume": 25.61, "a": 8.366, "b": 4.054, "c": 6.041}, "minus_measured": {"volume": 0.45, "a": -0.014, "b": 0.064, "c": 0.021}, "volume_above_measured_percent": 1.8, "magnetic_order": "none"}, {"method": "HSE06+D3", "program": "our DFT code", "values": {"volume": 24.28, "a": 8.323, "b": 3.925, "c": 5.947}, "minus_measured": {"volume": -0.88, "a": -0.057, "b": -0.065, "c": -0.073}, "volume_above_measured_percent": -3.5, "magnetic_order": "none", "vCPU_hours": 4.1, "longest_run": "Our DFT code, HSE06+D3 relaxation (8 atoms, 72 k-points, 5 steps): 3.0 min on 16 vCPUs (Intel Xeon)"}, {"method": "HSEsol", "program": "our DFT code", "values": {"volume": 25.05, "a": 8.394, "b": 3.971, "c": 6.012}, "minus_measured": {"volume": -0.11, "a": 0.014, "b": -0.019, "c": -0.008}, "volume_above_measured_percent": -0.4, "magnetic_order": "none", "vCPU_hours": 3.9, "longest_run": "Our DFT code, r²SCAN single point (16 atoms, 96 k-points, spin-polarised, light settings): 10 min on 4 vCPUs (Intel Xeon Platinum 8488C)"}, {"method": "PBE0", "program": "our DFT code", "values": {"volume": 25.57, "a": 8.439, "b": 4, "c": 6.061}, "minus_measured": {"volume": 0.41, "a": 0.059, "b": 0.01, "c": 0.041}, "volume_above_measured_percent": 1.6, "magnetic_order": "none", "vCPU_hours": 4.8, "longest_run": "Our DFT code, r²SCAN single point (16 atoms, 96 k-points, spin-polarised, light settings): 10 min on 4 vCPUs (Intel Xeon Platinum 8488C)"}, {"method": "r²SCAN0", "program": "our DFT code", "values": {"volume": 25.75, "a": 8.437, "b": 4.021, "c": 6.073}, "minus_measured": {"volume": 0.59, "a": 0.057, "b": 0.031, "c": 0.053}, "volume_above_measured_percent": 2.4, "magnetic_order": "ferromagnetic, undecided", "vCPU_hours": 5.7, "longest_run": "Our DFT code, r²SCAN single point (16 atoms, 96 k-points, spin-polarised, light settings): 10 min on 4 vCPUs (Intel Xeon Platinum 8488C)"}, {"method": "r²SCANh", "program": "our DFT code", "values": {"volume": 25.83, "a": 8.45, "b": 4.023, "c": 6.079}, "minus_measured": {"volume": 0.67, "a": 0.07, "b": 0.033, "c": 0.059}, "volume_above_measured_percent": 2.7, "magnetic_order": "ferromagnetic, undecided", "vCPU_hours": 4.8, "longest_run": "Our DFT code, r²SCAN single point (16 atoms, 96 k-points, spin-polarised, light settings): 10 min on 4 vCPUs (Intel Xeon Platinum 8488C)"}]}, "without_a_value": [{"methods": ["r²SCAN-L in VASP"], "why": "Our set-up doesn't run it."}, {"methods": ["OFR2 in VASP"], "why": "Our set-up doesn't run it."}]}